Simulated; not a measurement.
{"formula": "Be2SiO4", "space_group": "R-3", "property": "heat capacity and entropy", "units": {"heat capacity": "J/(K·mol of atoms)", "standard entropy": "J/(K·mol of atoms)"}, "notes": ["A measured heat capacity is at constant pressure, and so tends to lie above one at constant volume. It also includes any share of the spins and of the conduction electrons.", "A measured entropy includes any share of the spins and of the conduction electrons, and what expansion adds, which a value at a fixed volume leaves out.", "The starting structure is a measured one from the Crystallography Open Database, with 42 atoms in the primitive cell.", "A method without structure_from relaxed the crystal itself. Its time sums all of its runs on this crystal, with any search of magnetic orders. A method with structure_from starts from that ground state, whose runs its time leaves out, and so does one with relaxed_again_from, which then relaxes the crystal by its own method. Runs on elements and free atoms, which many crystals share, are mostly left out too. Machines differ, so like runs' times can differ severalfold. K-points are counted before symmetry."], "measured": [{"quantity": "heat capacity", "value": 13.66, "conditions": "at 298 K", "source": "assessed by Robie and Hemingway, U.S. Geological Survey Bulletin 2131, 1995"}, {"quantity": "standard entropy", "value": 9.05, "conditions": "at 298.15 K, by low-temperature adiabatic calorimetry", "source": "Hemingway et al., American Mineralogist, 1986"}], "calculated": {"learned potentials": [{"method": "PET-MAD, quasi-harmonic to first order, at constant pressure, on a structure that the potential relaxed and DFT didn't, at 300 K", "program": "the learned potential PET-MAD", "relaxed_again_from": "r²SCAN", "calculation": "quasi-harmonic phonons in a learned potential", "values": {"heat capacity": 13.9}, "minus_measured": {"heat capacity": 0.2}, "vCPU_hours": 1.8, "longest_run": "The learned potential PET-MAD, relaxation, and quasi-harmonic phonons in supercells (42-atom unit cell): 6.6 min on 16 vCPUs (AMD EPYC)"}, {"method": "PET-OMAD, quasi-harmonic to first order, at constant pressure, on a structure that the potential relaxed and DFT didn't, at 300 K", "program": "the learned potential PET-OMAD", "relaxed_again_from": "r²SCAN", "calculation": "quasi-harmonic phonons in a learned potential", "values": {"heat capacity": 14.2}, "minus_measured": {"heat capacity": 0.5}, "vCPU_hours": 1.2, "longest_run": "The learned potential PET-OMAD, relaxation, and quasi-harmonic phonons in supercells (42-atom unit cell): 4.5 min on 16 vCPUs (AMD EPYC)"}, {"method": "PET-OMat, quasi-harmonic to first order, at constant pressure, on a structure that the potential relaxed and DFT didn't, at 300 K", "program": "the learned potential PET-OMat", "relaxed_again_from": "r²SCAN", "calculation": "quasi-harmonic phonons in a learned potential", "values": {"heat capacity": 14.2}, "minus_measured": {"heat capacity": 0.5}, "vCPU_hours": 1.1, "longest_run": "The learned potential PET-OMat, relaxation, and quasi-harmonic phonons in supercells (42-atom unit cell): 4.2 min on 16 vCPUs (AMD EPYC)"}], "GGAs": [{"method": "PBEsol, quasi-harmonic to first order, at constant pressure, with the electrons' part, if any, at 300 K, on the crystal relaxed again in that", "program": "The DFT code; the learned potential PET-OMAD; the learned potential PET-MAD; the learned potential PET-OMat", "relaxed_again_from": "r²SCAN", "calculation": "quasi-harmonic phonons", "notes": ["Learned potentials only chose its wavevectors and screened its stability."], "values": {"heat capacity": 14.0}, "minus_measured": {"heat capacity": 0.3}, "vCPU_hours": 20, "longest_run": "PBEsol single point (84 atoms, 18 k-points): 50 s on 16 vCPUs (Intel Xeon)"}], "meta-GGAs": [{"method": "r²SCAN, quasi-harmonic to first order, at constant pressure, with the electrons' part, if any, at 300 K", "program": "The DFT code; the learned potential PET-OMAD; the learned potential PET-MAD; the learned potential PET-OMat", "structure_from": "r²SCAN", "calculation": "quasi-harmonic phonons", "notes": ["Learned potentials only chose its wavevectors and screened its stability."], "values": {"heat capacity": 13.7}, "minus_measured": {"heat capacity": 0.0}, "vCPU_hours": 17, "longest_run": "r²SCAN single point (84 atoms, 18 k-points): 89 s on 16 vCPUs (Intel Xeon)"}]}}